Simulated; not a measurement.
{"formula": "CaF2", "space_group": "Fm-3m", "property": "cell", "units": {"volume": "Å³ per atom", "a": "Å"}, "notes": ["The measured volume is a single paper's, mostly at room temperature, and other papers' can differ from it by 1 or 2%.", "A calculated cell leaves out zero-point and thermal expansion, unless its method names them.", "The starting structure is a measured one from the Crystallography Open Database, with 3 atoms in the primitive cell.", "A method without structure_from relaxed the crystal itself. Its time sums all of its runs on this crystal, with any search of magnetic orders. A method with structure_from starts from that ground state, whose runs its time leaves out, and so does one with relaxed_again_from, which then relaxes the crystal by its own method. Runs on elements and free atoms, which many crystals share, are mostly left out too. Machines differ, so like runs' times can differ severalfold. K-points are counted before symmetry."], "measured": [{"quantity": "volume", "value": 13.59, "conditions": "at 298 K", "source": "Schreyer et al., Journal of Applied Crystallography, 2014; COD 2300449"}, {"quantity": "a", "value": 5.463, "conditions": "at 298 K", "source": "Schreyer et al., Journal of Applied Crystallography, 2014; COD 2300449"}], "calculated": {"learned potentials": [{"method": "MACE-MPA-0 (a learned potential that was trained on PBE), at its own relaxed structure and not DFT's", "program": "UPET 0.3.1; MACE 0.3.16; ASE 3.30", "calculation": "a look by learned potentials", "values": {"volume": 14.11}, "minus_measured": {"volume": 0.52}, "vCPU_hours": 0.24, "longest_run": "The learned potentials MACE-MPA-0, PET-MAD, PET-OMat and PET-OMATPES, relaxation in each (1 atom): 37 s on 4 vCPUs (AMD EPYC)", "time_is_shared_with": ["PET-MAD", "PET-OMATPES", "PET-OMat"]}, {"method": "PET-MAD (a learned potential that was trained on r²SCAN), at its own relaxed structure and not DFT's", "program": "UPET 0.3.1; MACE 0.3.16; ASE 3.30", "calculation": "a look by learned potentials", "values": {"volume": 13.5}, "minus_measured": {"volume": -0.09}, "vCPU_hours": 0.24, "longest_run": "The learned potentials MACE-MPA-0, PET-MAD, PET-OMat and PET-OMATPES, relaxation in each (1 atom): 37 s on 4 vCPUs (AMD EPYC)", "time_is_shared_with": ["PET-OMATPES", "PET-OMat", "MACE-MPA-0"]}, {"method": "PET-OMat (a learned potential that was trained on PBE), at its own relaxed structure and not DFT's", "program": "UPET 0.3.1; MACE 0.3.16; ASE 3.30", "calculation": "a look by learned potentials", "values": {"volume": 13.99}, "minus_measured": {"volume": 0.4}, "vCPU_hours": 0.24, "longest_run": "The learned potentials MACE-MPA-0, PET-MAD, PET-OMat and PET-OMATPES, relaxation in each (1 atom): 37 s on 4 vCPUs (AMD EPYC)", "time_is_shared_with": ["PET-MAD", "PET-OMATPES", "MACE-MPA-0"]}, {"method": "PET-OMATPES (a learned potential that was trained on r²SCAN), at its own relaxed structure and not DFT's", "program": "UPET 0.3.1; MACE 0.3.16; ASE 3.30", "calculation": "a look by learned potentials", "values": {"volume": 13.49}, "minus_measured": {"volume": -0.1}, "vCPU_hours": 0.24, "longest_run": "The learned potentials MACE-MPA-0, PET-MAD, PET-OMat and PET-OMATPES, relaxation in each (1 atom): 37 s on 4 vCPUs (AMD EPYC)", "time_is_shared_with": ["PET-MAD", "PET-OMat", "MACE-MPA-0"]}], "the local density approximation": [{"method": "LDA", "program": "our DFT code", "values": {"volume": 12.59, "a": 5.326}, "minus_measured": {"volume": -1.0, "a": -0.137}, "volume_above_measured_percent": -7.4, "vCPU_hours": 0.014, "longest_run": "Our DFT code, LDA relaxation (3 atoms, 6×6×6 k-mesh, 4 steps): 4 s on 4 vCPUs (Intel Xeon)"}], "GGAs": [{"method": "AM05", "program": "VASP 6.6.1", "values": {"volume": 13.47, "a": 5.448}, "minus_measured": {"volume": -0.12, "a": -0.015}, "volume_above_measured_percent": -0.8}, {"method": "BLYP", "program": "our DFT code", "values": {"volume": 14.24, "a": 5.55}, "minus_measured": {"volume": 0.65, "a": 0.087}, "volume_above_measured_percent": 4.8, "vCPU_hours": 0.016, "longest_run": "Our DFT code, BLYP single point (3 atoms, 6×6×6 k-mesh, spin-polarised): 4 s on 4 vCPUs (Intel Xeon)"}, {"method": "PBE", "program": "VASP 6.6.1", "values": {"volume": 13.9, "a": 5.505}, "minus_measured": {"volume": 0.31, "a": 0.042}, "volume_above_measured_percent": 2.3}, {"method": "PBE", "program": "our DFT code", "values": {"volume": 13.94, "a": 5.51}, "minus_measured": {"volume": 0.35, "a": 0.047}, "volume_above_measured_percent": 2.6, "vCPU_hours": 0.0056, "longest_run": "Our DFT code, PBE single point (3 atoms, 6×6×6 k-mesh, spin-polarised): 1 s on 4 vCPUs (Intel Xeon)"}, {"method": "PBEsol", "program": "our DFT code", "values": {"volume": 13.27, "a": 5.42}, "minus_measured": {"volume": -0.32, "a": -0.043}, "volume_above_measured_percent": -2.3, "vCPU_hours": 0.013, "longest_run": "Our DFT code, PBEsol single point (3 atoms, 6×6×6 k-mesh, spin-polarised): 3 s on 4 vCPUs (Intel Xeon)"}, {"method": "PBEsol", "program": "VASP 6.6.1", "values": {"volume": 13.23, "a": 5.415}, "minus_measured": {"volume": -0.36, "a": -0.048}, "volume_above_measured_percent": -2.6}, {"method": "revPBE", "program": "our DFT code", "values": {"volume": 14.53, "a": 5.587}, "minus_measured": {"volume": 0.94, "a": 0.124}, "volume_above_measured_percent": 7.0, "vCPU_hours": 0.012, "longest_run": "Our DFT code, revPBE relaxation (3 atoms, 6×6×6 k-mesh, 5 steps): 4 s on 4 vCPUs (Intel Xeon)"}, {"method": "RPBE", "program": "our DFT code", "values": {"volume": 14.72, "a": 5.611}, "minus_measured": {"volume": 1.13, "a": 0.148}, "volume_above_measured_percent": 8.4, "vCPU_hours": 0.014, "longest_run": "Our DFT code, RPBE single point with band energies (3 atoms, 6×6×6 k-mesh, bands at 68 k-points): 5 s on 4 vCPUs (Intel Xeon)"}, {"method": "PBEsol, at 300 K with vibrations, on the crystal relaxed again in that", "program": "Our DFT code; the learned potential PET-OMAD; the learned potential PET-MAD; the learned potential PET-OMat", "relaxed_again_from": "r²SCAN", "calculation": "quasi-harmonic phonons", "notes": ["Learned potentials only chose its wavevectors and screened its stability."], "values": {"volume": 13.58}, "details": {"volume": "and 13.27 without them"}, "minus_measured": {"volume": -0.01}, "vCPU_hours": 0.47, "longest_run": "Our DFT code, PBEsol single point (12 atoms, 60 k-points): 25 s on 4 vCPUs (Intel Xeon)"}], "GGAs with dispersion forces": [{"method": "BEEF-vdW", "program": "VASP 6.6.1", "values": {"volume": 14.34, "a": 5.562}, "minus_measured": {"volume": 0.75, "a": 0.099}, "volume_above_measured_percent": 5.5}, {"method": "optB86b-vdW", "program": "VASP 6.6.1", "values": {"volume": 13.49, "a": 5.45}, "minus_measured": {"volume": -0.1, "a": -0.013}, "volume_above_measured_percent": -0.7}, {"method": "optB88-vdW", "program": "VASP 6.6.1", "values": {"volume": 13.54, "a": 5.456}, "minus_measured": {"volume": -0.05, "a": -0.007}, "volume_above_measured_percent": -0.4}, {"method": "PBE+D3", "program": "our DFT code", "values": {"volume": 13.63, "a": 5.469}, "minus_measured": {"volume": 0.04, "a": 0.006}, "volume_above_measured_percent": 0.3, "vCPU_hours": 0.0067, "longest_run": "Our DFT code, PBE+D3 single point (3 atoms, 6×6×6 k-mesh, spin-polarised): 1 s on 4 vCPUs (Intel Xeon)"}, {"method": "rev-vdW-DF2", "program": "VASP 6.6.1", "values": {"volume": 13.54, "a": 5.456}, "minus_measured": {"volume": -0.05, "a": -0.007}, "volume_above_measured_percent": -0.4}, {"method": "revPBE+D3", "program": "our DFT code", "values": {"volume": 13.9, "a": 5.505}, "minus_measured": {"volume": 0.31, "a": 0.042}, "volume_above_measured_percent": 2.3, "vCPU_hours": 0.011, "longest_run": "Our DFT code, revPBE+D3 relaxation (3 atoms, 6×6×6 k-mesh, 4 steps): 3 s on 4 vCPUs (Intel Xeon)"}, {"method": "rVV10", "program": "VASP 6.6.1", "values": {"volume": 13.64, "a": 5.47}, "minus_measured": {"volume": 0.05, "a": 0.007}, "volume_above_measured_percent": 0.4}, {"method": "vdW-DF-cx", "program": "VASP 6.6.1", "values": {"volume": 13.45, "a": 5.444}, "minus_measured": {"volume": -0.14, "a": -0.019}, "volume_above_measured_percent": -1.0}, {"method": "vdW-DF2", "program": "VASP 6.6.1", "values": {"volume": 14.19, "a": 5.543}, "minus_measured": {"volume": 0.6, "a": 0.08}, "volume_above_measured_percent": 4.4}, {"method": "vdW-DF3-opt2", "program": "VASP 6.6.1", "values": {"volume": 13.43, "a": 5.442}, "minus_measured": {"volume": -0.16, "a": -0.021}, "volume_above_measured_percent": -1.1}], "meta-GGAs": [{"method": "LAK", "program": "VASP 6.6.1", "values": {"volume": 13.46, "a": 5.446}, "minus_measured": {"volume": -0.13, "a": -0.017}, "volume_above_measured_percent": -0.9}, {"method": "MS2", "program": "VASP 6.6.1", "values": {"volume": 13.48, "a": 5.448}, "minus_measured": {"volume": -0.11, "a": -0.015}, "volume_above_measured_percent": -0.8}, {"method": "OFR2", "program": "VASP 6.6.1", "values": {"volume": 13.16, "a": 5.405}, "minus_measured": {"volume": -0.43, "a": -0.058}, "volume_above_measured_percent": -3.2}, {"method": "revTPSS", "program": "VASP 6.6.1", "values": {"volume": 13.62, "a": 5.467}, "minus_measured": {"volume": 0.03, "a": 0.004}, "volume_above_measured_percent": 0.2}, {"method": "r²SCAN", "program": "our DFT code", "values": {"volume": 13.41, "a": 5.439}, "minus_measured": {"volume": -0.18, "a": -0.024}, "volume_above_measured_percent": -1.3, "vCPU_hours": 0.0078, "longest_run": "Our DFT code, r²SCAN single point (3 atoms, 6×6×6 k-mesh, spin-polarised): 2 s on 4 vCPUs (Intel Xeon)"}, {"method": "r²SCAN", "program": "VASP 6.6.1", "values": {"volume": 13.38, "a": 5.435}, "minus_measured": {"volume": -0.21, "a": -0.028}, "volume_above_measured_percent": -1.5}, {"method": "r²SCAN", "program": "ABINIT 10.8.3", "values": {"volume": 13.41, "a": 5.439}, "minus_measured": {"volume": -0.18, "a": -0.024}, "volume_above_measured_percent": -1.3}, {"method": "r²SCAN+D3", "program": "our DFT code", "values": {"volume": 13.27, "a": 5.42}, "minus_measured": {"volume": -0.32, "a": -0.043}, "volume_above_measured_percent": -2.3, "vCPU_hours": 0.017, "longest_run": "Our DFT code, r²SCAN+D3 single point with band energies (3 atoms, 6×6×6 k-mesh, bands at 12 k-points): 4 s on 4 vCPUs (Intel Xeon)"}, {"method": "r²SCAN+D4", "program": "our DFT code", "values": {"volume": 13.33, "a": 5.429}, "minus_measured": {"volume": -0.26, "a": -0.034}, "volume_above_measured_percent": -1.9, "vCPU_hours": 0.016, "longest_run": "Our DFT code, r²SCAN+D4 single point with band energies (3 atoms, 6×6×6 k-mesh, bands at 68 k-points): 4 s on 4 vCPUs (Intel Xeon)"}, {"method": "r²SCAN+rVV10", "program": "our DFT code", "values": {"volume": 13.25, "a": 5.417}, "minus_measured": {"volume": -0.34, "a": -0.046}, "volume_above_measured_percent": -2.5, "vCPU_hours": 0.05, "longest_run": "Our DFT code, r²SCAN+rVV10 relaxation (3 atoms, 6×6×6 k-mesh, 4 steps): 24 s on 4 vCPUs (Intel Xeon)"}, {"method": "r²SCAN-L", "program": "VASP 6.6.1", "values": {"volume": 13.38, "a": 5.435}, "minus_measured": {"volume": -0.21, "a": -0.028}, "volume_above_measured_percent": -1.5}, {"method": "SCAN", "program": "VASP 6.6.1", "values": {"volume": 13.23, "a": 5.415}, "minus_measured": {"volume": -0.36, "a": -0.048}, "volume_above_measured_percent": -2.6}, {"method": "r²SCAN, at 300 K with vibrations", "program": "Our DFT code; the learned potential PET-OMAD; the learned potential PET-MAD; the learned potential PET-OMat", "structure_from": "r²SCAN", "calculation": "quasi-harmonic phonons", "notes": ["Learned potentials only chose its wavevectors and screened its stability."], "values": {"volume": 13.69}, "details": {"volume": "and 13.41 without them"}, "minus_measured": {"volume": 0.1}, "vCPU_hours": 0.5, "longest_run": "Our DFT code, r²SCAN single point (12 atoms, 72 k-points): 21 s on 4 vCPUs (Intel Xeon)"}], "hybrid functionals": [{"method": "B3LYP", "program": "our DFT code", "values": {"volume": 13.84, "a": 5.497}, "minus_measured": {"volume": 0.25, "a": 0.034}, "volume_above_measured_percent": 1.9, "vCPU_hours": 0.13, "longest_run": "Our DFT code, B3LYP single point with band energies (3 atoms, 5×5×5 k-mesh, bands at 1 k-point): 22 s on 16 vCPUs (Intel Xeon)"}, {"method": "HSE06", "program": "our DFT code", "values": {"volume": 13.62, "a": 5.468}, "minus_measured": {"volume": 0.03, "a": 0.005}, "volume_above_measured_percent": 0.3, "vCPU_hours": 0.068, "longest_run": "Our DFT code, r²SCAN single point with band energies (3 atoms, 6×6×6 k-mesh, bands at 68 k-points): 6 s on 4 vCPUs (Intel Xeon)"}, {"method": "HSE06", "program": "VASP 6.6.1", "values": {"volume": 13.59, "a": 5.464}, "minus_measured": {"volume": 0.0, "a": 0.001}, "volume_above_measured_percent": 0.1}, {"method": "HSE06+D3", "program": "our DFT code", "values": {"volume": 13.25, "a": 5.417}, "minus_measured": {"volume": -0.34, "a": -0.046}, "volume_above_measured_percent": -2.5, "vCPU_hours": 0.096, "longest_run": "Our DFT code, r²SCAN+rVV10 relaxation (3 atoms, 6×6×6 k-mesh, 4 steps): 24 s on 4 vCPUs (Intel Xeon)"}, {"method": "HSEsol", "program": "our DFT code", "values": {"volume": 13.11, "a": 5.399}, "minus_measured": {"volume": -0.48, "a": -0.064}, "volume_above_measured_percent": -3.5, "vCPU_hours": 0.081, "longest_run": "Our DFT code, HSEsol relaxation (3 atoms, 4×4×4 k-mesh, 4 steps): 11 s on 16 vCPUs (Intel Xeon)"}, {"method": "PBE0", "program": "our DFT code", "values": {"volume": 13.59, "a": 5.464}, "minus_measured": {"volume": 0.0, "a": 0.001}, "volume_above_measured_percent": 0.1, "vCPU_hours": 0.067, "longest_run": "Our DFT code, PBE0 relaxation (3 atoms, 4×4×4 k-mesh, 4 steps): 10 s on 16 vCPUs (Intel Xeon)"}, {"method": "r²SCAN0", "program": "our DFT code", "values": {"volume": 13.26, "a": 5.419}, "minus_measured": {"volume": -0.33, "a": -0.044}, "volume_above_measured_percent": -2.4, "vCPU_hours": 0.097, "longest_run": "Our DFT code, r²SCAN0 single point with band energies (3 atoms, 5×5×5 k-mesh, bands at 2 k-points): 11 s on 16 vCPUs (Intel Xeon)"}, {"method": "r²SCANh", "program": "our DFT code", "values": {"volume": 13.36, "a": 5.433}, "minus_measured": {"volume": -0.23, "a": -0.03}, "volume_above_measured_percent": -1.7, "vCPU_hours": 0.049, "longest_run": "Our DFT code, r²SCANh relaxation (3 atoms, 4×4×4 k-mesh, 3 steps): 4 s on 16 vCPUs (Intel Xeon)"}], "quantum Monte Carlo and coupled clusters": [{"method": "AFQMC", "program": "Our DFT code; VASP 6.6.1", "structure_from": "r²SCAN", "calculation": "AFQMC on the volume", "qualified_as": {"volume": "in a supercell of 6 atoms, carried to the infinite crystal by the RPA"}, "uncertainty_of_the_calculation": {"volume": 0.21}, "notes": ["Our DFT code calculated the energy by auxiliary-field quantum Monte Carlo (AFQMC) at 12.13, 13.41 and 14.82 Å³ per atom, in a supercell of 6 atoms at one k-point, with a basis made from PBEsol's orbitals. VASP carried it to the infinite crystal by the random-phase approximation (RPA) on Hartree–Fock orbitals."], "values": {"volume": 13.52}, "minus_measured": {"volume": -0.07}}]}}